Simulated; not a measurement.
{"formula": "PbTe", "space_group": "Fm-3m", "property": "permittivity and refractive index", "units": {}, "notes": ["The starting structure is a measured one from the Crystallography Open Database, with 2 atoms in the primitive cell.", "A method without structure_from relaxed the crystal itself. Its time sums all of its runs on this crystal, with any search of magnetic orders. A method with structure_from starts from that ground state, whose runs its time leaves out, and so does one with relaxed_again_from, which then relaxes the crystal by its own method. Runs on elements and free atoms, which many crystals share, are mostly left out too. Machines differ, so like runs' times can differ severalfold. K-points are counted before symmetry."], "measured": [{"quantity": "electronic permittivity", "value": 33, "conditions": "from the infrared refractive index", "source": "quoted by Egerton, thesis, 1968"}], "calculated": {"the local density approximation": [{"method": "LDA", "program": "our DFT code", "structure_from": "LDA", "calculation": "the dielectric response", "caution": "Some of these results are doubtful; see the notes after them.", "values": {"electronic permittivity": 32.9}, "minus_measured": {"electronic permittivity": -0.1}, "vCPU_hours": 0.15, "longest_run": "Our DFT code, LDA DFPT Γ-point phonons, permittivity and Born charges with their ground state (2 atoms, 8×8×8 k-mesh, 12×12×12 k-mesh for the field's response in a reduced basis): 80 s on 4 vCPUs (Intel Xeon)", "notes_on_the_results": {"notes": ["In LDA, whose gaps are usually too narrow, the least direct gap is only 0.57 eV, and spin–orbit coupling is left out, so the index and the figures that follow from it may be far off."]}}], "GGAs": [{"method": "BLYP", "program": "our DFT code", "structure_from": "BLYP", "calculation": "the dielectric response", "caution": "Some of these results are doubtful; see the notes after them.", "values": {"electronic permittivity": 23.9}, "minus_measured": {"electronic permittivity": -9.1}, "vCPU_hours": 0.073, "longest_run": "Our DFT code, BLYP DFPT Γ-point phonons, permittivity and Born charges with their ground state (2 atoms, 7×7×7 k-mesh, 10×10×10 k-mesh for the field's response in a reduced basis): 66 s on 4 vCPUs (Intel Xeon)", "notes_on_the_results": {"notes": ["In BLYP, whose gaps are usually too narrow, the least direct gap is only 1.00 eV, and spin–orbit coupling is left out, so the index and the figures that follow from it may be far off.", "The static permittivity is too unsure to count as a result.", "A vibration at Γ is imaginary, at 41i cm⁻¹, so in BLYP the crystal would distort, unless zero-point motion or heat holds it."]}}, {"method": "PBE", "program": "our DFT code", "structure_from": "PBE", "calculation": "the dielectric response", "caution": "Some of these results are doubtful; see the notes after them.", "values": {"electronic permittivity": 26.5}, "minus_measured": {"electronic permittivity": -6.5}, "vCPU_hours": 0.041, "longest_run": "Our DFT code, PBE DFPT Γ-point phonons, permittivity and Born charges with their ground state (2 atoms, 7×7×7 k-mesh, 12×12×12 non-uniform k-mesh for the field's response in a reduced basis): 26 s on 4 vCPUs (Intel Xeon)", "notes_on_the_results": {"notes": ["In PBE, whose gaps are usually too narrow, the least direct gap is only 0.83 eV, and spin–orbit coupling is left out, so the index and the figures that follow from it may be far off."]}}, {"method": "PBEsol", "program": "our DFT code", "structure_from": "PBEsol", "calculation": "the dielectric response", "caution": "Some of these results are doubtful; see the notes after them.", "values": {"electronic permittivity": 30.4}, "minus_measured": {"electronic permittivity": -2.6}, "vCPU_hours": 0.16, "longest_run": "Our DFT code, PBEsol DFPT Γ-point phonons, permittivity and Born charges with their ground state (2 atoms, 8×8×8 k-mesh, 12×12×12 k-mesh for the field's response in a reduced basis): 95 s on 4 vCPUs (Intel Xeon)", "notes_on_the_results": {"notes": ["In PBEsol, whose gaps are usually too narrow, the least direct gap is only 0.65 eV, and spin–orbit coupling is left out, so the index and the figures that follow from it may be far off."]}}, {"method": "PBEsol, on the structure from r²SCAN+rVV10", "program": "our DFT code", "structure_from": "r²SCAN+rVV10", "calculation": "the electrons' response", "values": {"electronic permittivity": 29.3}, "minus_measured": {"electronic permittivity": -3.7}, "vCPU_hours": 0.1, "longest_run": "Our DFT code, PBEsol DFPT permittivity and Born charges with their ground state (2 atoms, 7×7×7 k-mesh, 10×10×10 non-uniform k-mesh for the field's response in a reduced basis): 88 s on 4 vCPUs (Intel Xeon)"}, {"method": "revPBE", "program": "our DFT code", "structure_from": "revPBE", "calculation": "the dielectric response", "caution": "Some of these results are doubtful; see the notes after them.", "values": {"electronic permittivity": 24.6}, "minus_measured": {"electronic permittivity": -8.4}, "vCPU_hours": 0.15, "longest_run": "Our DFT code, revPBE DFPT Γ-point phonons, permittivity and Born charges with their ground state (2 atoms, 7×7×7 k-mesh, 12×12×12 non-uniform k-mesh for the field's response in a reduced basis): 1.7 min on 4 vCPUs (Intel Xeon)", "notes_on_the_results": {"notes": ["In revPBE, whose gaps are usually too narrow, the least direct gap is only 0.93 eV, and spin–orbit coupling is left out, so the index and the figures that follow from it may be far off.", "The static permittivity is too unsure to count as a result. A polar vibration, at 9i cm⁻¹, is too near zero to tell whether the crystal would distort, since for such a vibration a real frequency under 20 cm⁻¹ can't be told from an imaginary one."]}}, {"method": "RPBE", "program": "our DFT code", "structure_from": "RPBE", "calculation": "the dielectric response", "caution": "Some of these results are doubtful; see the notes after them.", "values": {"electronic permittivity": 23.9}, "minus_measured": {"electronic permittivity": -9.1}, "vCPU_hours": 0.042, "longest_run": "Our DFT code, RPBE DFPT Γ-point phonons, permittivity and Born charges with their ground state (2 atoms, 7×7×7 k-mesh, 10×10×10 k-mesh for the field's response in a reduced basis): 27 s on 4 vCPUs (Intel Xeon)", "notes_on_the_results": {"notes": ["In RPBE, whose gaps are usually too narrow, the least direct gap is only 0.97 eV, and spin–orbit coupling is left out, so the index and the figures that follow from it may be far off.", "The static permittivity is too unsure to count as a result. A polar vibration, at 19i cm⁻¹, is too near zero to tell whether the crystal would distort, since for such a vibration a real frequency under 20 cm⁻¹ can't be told from an imaginary one."]}}], "GGAs with dispersion forces": [{"method": "PBE+D3", "program": "our DFT code", "structure_from": "PBE+D3", "calculation": "the dielectric response", "caution": "Some of these results are doubtful; see the notes after them.", "values": {"electronic permittivity": 28.3}, "minus_measured": {"electronic permittivity": -4.7}, "vCPU_hours": 0.04, "longest_run": "Our DFT code, PBE+D3 DFPT Γ-point phonons, permittivity and Born charges with their ground state (2 atoms, 8×8×8 k-mesh, 10×10×10 k-mesh for the field's response in a reduced basis): 22 s on 4 vCPUs (Intel Xeon)", "notes_on_the_results": {"notes": ["In PBE+D3, whose gaps are usually too narrow, the least direct gap is only 0.74 eV, and spin–orbit coupling is left out, so the index and the figures that follow from it may be far off."]}}, {"method": "revPBE+D3", "program": "our DFT code", "structure_from": "revPBE+D3", "calculation": "the dielectric response", "caution": "Some of these results are doubtful; see the notes after them.", "values": {"electronic permittivity": 28.1}, "minus_measured": {"electronic permittivity": -4.9}, "vCPU_hours": 0.088, "longest_run": "Our DFT code, revPBE+D3 DFPT Γ-point phonons, permittivity and Born charges with their ground state (2 atoms, 8×8×8 k-mesh, 10×10×10 k-mesh for the field's response in a reduced basis): 79 s on 4 vCPUs (Intel Xeon)", "notes_on_the_results": {"notes": ["The k-mesh may be coarse for the vibrations. It wasn't refined further, since a small error in their forces would change the static permittivity by under 4%.", "In revPBE+D3, whose gaps are usually too narrow, the least direct gap is only 0.75 eV, and spin–orbit coupling is left out, so the index and the figures that follow from it may be far off."]}}], "meta-GGAs": [{"method": "r²SCAN", "program": "our DFT code", "structure_from": "r²SCAN+rVV10", "calculation": "the dielectric response", "caution": "Some of these results are doubtful; see the notes after them.", "values": {"electronic permittivity": 23.5}, "minus_measured": {"electronic permittivity": -9.5}, "vCPU_hours": 0.13, "longest_run": "Our DFT code, r²SCAN DFPT permittivity and Born charges with their ground state (2 atoms, 7×7×7 k-mesh, 12×12×12 non-uniform k-mesh for the field's response in a reduced basis): 47 s on 4 vCPUs (Intel Xeon)", "notes_on_the_results": {"notes": ["In r²SCAN, whose gaps are usually too narrow, the least direct gap is only 1.02 eV, and spin–orbit coupling is left out, so the index and the figures that follow from it may be far off."]}}, {"method": "r²SCAN", "program": "our DFT code", "structure_from": "r²SCAN", "calculation": "the dielectric response", "caution": "Some of these results are doubtful; see the notes after them.", "values": {"electronic permittivity": 22.8}, "minus_measured": {"electronic permittivity": -10.2}, "vCPU_hours": 0.34, "longest_run": "Our DFT code, r²SCAN DFPT Γ-point phonons, permittivity and Born charges with their ground state (2 atoms, 7×7×7 k-mesh, 12×12×12 non-uniform k-mesh for the field's response in a reduced basis): 3.6 min on 4 vCPUs (Intel Xeon)", "notes_on_the_results": {"notes": ["In r²SCAN, whose gaps are usually too narrow, the least direct gap is only 1.09 eV, and spin–orbit coupling is left out, so the index and the figures that follow from it may be far off.", "The static permittivity is too unsure to count as a result. A polar vibration, at 18 cm⁻¹, is too near zero to tell whether the crystal would distort, since for such a vibration a real frequency under 20 cm⁻¹ can't be told from an imaginary one."]}}, {"method": "r²SCAN", "program": "our DFT code", "structure_from": "r²SCAN+D4", "calculation": "the dielectric response", "caution": "Some of these results are doubtful; see the notes after them.", "values": {"electronic permittivity": 23.2}, "minus_measured": {"electronic permittivity": -9.8}, "vCPU_hours": 0.3, "longest_run": "Our DFT code, r²SCAN DFPT permittivity and Born charges with their ground state (2 atoms, 7×7×7 k-mesh, 12×12×12 non-uniform k-mesh for the field's response in a reduced basis): 3.4 min on 4 vCPUs (Intel Xeon)", "notes_on_the_results": {"notes": ["In r²SCAN, whose gaps are usually too narrow, the least direct gap is only 1.06 eV, and spin–orbit coupling is left out, so the index and the figures that follow from it may be far off."]}}, {"method": "r²SCAN+D3", "program": "our DFT code", "structure_from": "r²SCAN+D3", "calculation": "the dielectric response", "values": {"electronic permittivity": 23.4}, "minus_measured": {"electronic permittivity": -9.6}, "vCPU_hours": 0.2, "longest_run": "Our DFT code, r²SCAN+D3 DFPT Γ-point phonons, permittivity and Born charges with their ground state (2 atoms, 7×7×7 k-mesh, 12×12×12 non-uniform k-mesh for the field's response in a reduced basis): 2.5 min on 4 vCPUs (Intel Xeon)", "notes_on_the_results": {"notes": ["In r²SCAN+D3, whose gaps are usually too narrow, the least direct gap is only 1.05 eV, and spin–orbit coupling is left out, so the index and the figures that follow from it may be far off."]}}, {"method": "r²SCAN+rVV10", "program": "VASP 6.6.1", "structure_from": "r²SCAN+rVV10", "calculation": "the dielectric response", "notes": ["VASP calculated the response to a field from finite fields, and the vibrations at Γ from displacements in r²SCAN+rVV10, for the crystal as our DFT code relaxed it."], "values": {"electronic permittivity": 23.2}, "minus_measured": {"electronic permittivity": -9.8}}, {"method": "r²SCAN+rVV10 with independent particles and r²SCAN+rVV10's gap", "program": "our DFT code", "structure_from": "r²SCAN+rVV10", "calculation": "an absorption spectrum", "values": {"electronic permittivity": 23.2}, "minus_measured": {"electronic permittivity": -9.8}, "vCPU_hours": 0.031, "longest_run": "Our DFT code, r²SCAN+rVV10 single point with independent-particle optics (2 atoms, 6×6×6 k-mesh, 13 empty bands): 24 s on 4 vCPUs (Intel Xeon)"}, {"method": "r²SCAN, on the structure from r²SCAN+rVV10", "program": "our DFT code", "structure_from": "r²SCAN+rVV10", "calculation": "the electrons' response", "values": {"electronic permittivity": 23.5}, "minus_measured": {"electronic permittivity": -9.5}, "vCPU_hours": 0.053, "longest_run": "Our DFT code, r²SCAN DFPT permittivity and Born charges with their ground state (2 atoms, 7×7×7 k-mesh, 12×12×12 non-uniform k-mesh for the field's response in a reduced basis): 47 s on 4 vCPUs (Intel Xeon)"}], "hybrid functionals": [{"method": "HSE06", "program": "our DFT code", "structure_from": "HSE06", "calculation": "the dielectric response", "caution": "Some of these results are doubtful; see the notes after them.", "values": {"electronic permittivity": 21.7}, "minus_measured": {"electronic permittivity": -11.3}, "vCPU_hours": 1.0, "longest_run": "Our DFT code, HSE06 DFPT Γ-point phonons with their ground state (2 atoms, 7×7×7 k-mesh): 2.9 min on 16 vCPUs (Intel Xeon)", "notes_on_the_results": {"notes": ["The static permittivity is too unsure to count as a result. A polar vibration, at 14 cm⁻¹, is too near zero to tell whether the crystal would distort, since for such a vibration a real frequency under 20 cm⁻¹ can't be told from an imaginary one."]}}, {"method": "HSE06+D3", "program": "our DFT code", "structure_from": "HSE06+D3", "calculation": "the dielectric response", "values": {"electronic permittivity": 24.1}, "minus_measured": {"electronic permittivity": -8.9}, "vCPU_hours": 0.73, "longest_run": "Our DFT code, HSE06 DFPT permittivity and Born charges with their ground state (2 atoms, 5×5×5 k-mesh, 10×10×10 non-uniform k-mesh for the field's response in a reduced basis, 3×3×3 k-mesh for the exact exchange in that response): 1.9 min on 16 vCPUs (Intel Xeon)"}, {"method": "HSE06, on the structure from r²SCAN+rVV10", "program": "our DFT code", "structure_from": "r²SCAN+rVV10", "calculation": "the electrons' response", "values": {"electronic permittivity": 22.1}, "minus_measured": {"electronic permittivity": -10.9}, "vCPU_hours": 0.36, "longest_run": "Our DFT code, HSE06 DFPT permittivity and Born charges with their ground state (2 atoms, 5×5×5 k-mesh, 10×10×10 non-uniform k-mesh for the field's response in a reduced basis, 3×3×3 k-mesh for the exact exchange in that response): 52 s on 16 vCPUs (Intel Xeon)"}, {"method": "HSEsol", "program": "our DFT code", "structure_from": "HSEsol", "calculation": "the dielectric response", "values": {"electronic permittivity": 23.9}, "minus_measured": {"electronic permittivity": -9.1}, "vCPU_hours": 1.4, "longest_run": "Our DFT code, HSEsol DFPT Γ-point phonons with their ground state (2 atoms, 7×7×7 k-mesh): 2.7 min on 16 vCPUs (Intel Xeon)"}, {"method": "r²SCAN+rVV10 with independent particles and HSE06's gap", "program": "our DFT code", "structure_from": "r²SCAN+rVV10", "calculation": "an absorption spectrum", "values": {"electronic permittivity": 22.1}, "minus_measured": {"electronic permittivity": -10.9}, "vCPU_hours": 0.049, "longest_run": "Our DFT code, r²SCAN+rVV10 single point with independent-particle optics (2 atoms, 6×6×6 k-mesh, 13 empty bands): 12 s on 4 vCPUs (Intel Xeon)"}], "GW and the Bethe–Salpeter equation": [{"method": "r²SCAN+rVV10 with independent particles and G₀W₀'s gap", "program": "our DFT code", "structure_from": "r²SCAN+rVV10", "calculation": "an absorption spectrum", "values": {"electronic permittivity": 21.3}, "minus_measured": {"electronic permittivity": -11.7}, "vCPU_hours": 3.1, "longest_run": "Our DFT code, G₀W₀@r²SCAN quasiparticle energies with their ground state (2 atoms, 2×2×2 k-mesh, 2,301 bands, 600 eV screening cutoff): 10 min on 16 vCPUs (Intel Xeon)"}]}, "without_a_value": [{"methods": ["the dielectric response, on PBE0 in our DFT code", "the dielectric response, on B3LYP in our DFT code", "the dielectric response, on r²SCANh in our DFT code", "the dielectric response, on r²SCAN0 in our DFT code"], "why": "It ran, and gave no value of this that we count. Its report says: This tool's values are printed only as calculated, and are too unsure to count as results. The response to a field didn't converge with the k-points of our usual mesh, nor with those of a finer one."}, {"methods": ["an absorption spectrum with spin–orbit coupling"], "why": "It ran, and gave no value of this that we count."}]}